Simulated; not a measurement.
{"formula": "GaSb", "space_group": "F-43m", "property": "permittivity and refractive index", "units": {}, "notes": ["A static permittivity can change greatly with temperature where a phonon is soft.", "The starting structure is a calculated one from the Materials Project, with 2 atoms in the primitive cell.", "A method without structure_from relaxed the crystal itself. Its time sums all of its runs on this crystal, with any search of magnetic orders. A method with structure_from starts from that ground state, whose runs its time leaves out, and so does one with relaxed_again_from, which then relaxes the crystal by its own method. Runs on elements and free atoms, which many crystals share, are mostly left out too. Machines differ, so like runs' times can differ severalfold. K-points are counted before symmetry."], "caution": "Some of these results are doubtful; see the notes after them.", "measured": [{"quantity": "static permittivity", "value": 15.69, "source": "quoted by Young and Frederikse, Journal of Physical and Chemical Reference Data, 1973"}, {"quantity": "electronic permittivity", "value": 14.44, "conditions": "at 300 K", "source": "quoted by Skelton et al., arXiv:2005.00277, 2020"}], "calculated": {"meta-GGAs": [{"method": "r²SCAN", "program": "dft", "structure_from": "r²SCAN+rVV10", "calculation": "the dielectric response", "values": {"electronic permittivity": 15.2}, "minus_measured": {"electronic permittivity": 0.8}, "vCPU_hours": 0.23, "longest_run": "r²SCAN DFPT permittivity and Born charges with their ground state (2 atoms, 9×9×9 k-mesh, 12×12×12 non-uniform k-mesh for the field's response in a reduced basis): 2.2 min on 4 vCPUs (Intel Xeon)", "time_is_shared_with": ["r²SCAN+rVV10"]}, {"method": "r²SCAN", "program": "dft", "structure_from": "r²SCAN", "calculation": "the dielectric response", "caution": "Some of these results are doubtful; see the notes after them.", "values": {"static permittivity": 16.8, "electronic permittivity": 15.6}, "minus_measured": {"static permittivity": 1.1, "electronic permittivity": 1.2}, "vCPU_hours": 0.083, "longest_run": "r²SCAN DFPT Γ-point phonons, permittivity and Born charges with their ground state (2 atoms, 9×9×9 k-mesh, 12×12×12 non-uniform k-mesh for the field's response in a reduced basis): 75 s on 4 vCPUs (Intel Xeon)", "notes_on_the_results": {"notes": ["The k-mesh may be coarse for the vibrations. It wasn't refined further, since a small error in their forces would change the static permittivity by under 4%.", "In r²SCAN, whose gaps are usually too narrow, the least direct gap is only 0.42 eV, so the index and the figures that follow from it may be too large."]}}, {"method": "r²SCAN", "program": "dft", "structure_from": "r²SCAN+D4", "calculation": "the dielectric response", "values": {"electronic permittivity": 15.2}, "minus_measured": {"electronic permittivity": 0.8}, "vCPU_hours": 0.091, "longest_run": "r²SCAN DFPT permittivity and Born charges with their ground state (2 atoms, 9×9×9 k-mesh, 12×12×12 non-uniform k-mesh for the field's response in a reduced basis): 57 s on 4 vCPUs (Intel Xeon)", "time_is_shared_with": ["r²SCAN+D4"]}, {"method": "r²SCAN with spin–orbit coupling, by independent particles and with the shift to HSE06's gap", "program": "dft", "structure_from": "r²SCAN+rVV10", "calculation": "an absorption spectrum with spin–orbit coupling", "values": {"electronic permittivity": 13.9}, "minus_measured": {"electronic permittivity": -0.5}, "vCPU_hours": 1.1, "longest_run": "r²SCAN single point with independent-particle optics (2 atoms, 8×8×8 k-mesh, 40×40×40 k-mesh for the optics, 11 empty bands): 3.0 min on 4 vCPUs (Intel Xeon)"}, {"method": "r²SCAN+D3", "program": "dft", "structure_from": "r²SCAN+D3", "calculation": "the dielectric response", "caution": "Some of these results are doubtful; see the notes after them.", "values": {"static permittivity": 16.2, "electronic permittivity": 15.1}, "minus_measured": {"static permittivity": 0.5, "electronic permittivity": 0.7}, "vCPU_hours": 0.18, "longest_run": "r²SCAN+D3 DFPT Γ-point phonons, permittivity and Born charges with their ground state (2 atoms, 9×9×9 k-mesh, 12×12×12 non-uniform k-mesh for the field's response in a reduced basis): 2.7 min on 4 vCPUs (Intel Xeon)", "notes_on_the_results": {"notes": ["The k-mesh may be coarse for the vibrations. It wasn't refined further, since a small error in their forces would change the static permittivity by under 4%.", "In r²SCAN+D3, whose gaps are usually too narrow, the least direct gap is only 0.53 eV, so the index and the figures that follow from it may be too large."]}}, {"method": "r²SCAN+D4", "program": "dft", "structure_from": "r²SCAN+D4", "calculation": "the dielectric response", "caution": "Some of these results are doubtful; see the notes after them.", "values": {"static permittivity": 16.3}, "minus_measured": {"static permittivity": 0.6}, "vCPU_hours": 0.091, "longest_run": "r²SCAN DFPT permittivity and Born charges with their ground state (2 atoms, 9×9×9 k-mesh, 12×12×12 non-uniform k-mesh for the field's response in a reduced basis): 57 s on 4 vCPUs (Intel Xeon)", "time_is_shared_with": ["r²SCAN"]}, {"method": "r²SCAN+rVV10", "program": "dft", "structure_from": "r²SCAN+rVV10", "calculation": "the dielectric response", "caution": "Some of these results are doubtful; see the notes after them.", "values": {"static permittivity": 16.3}, "minus_measured": {"static permittivity": 0.6}, "vCPU_hours": 0.23, "longest_run": "r²SCAN DFPT permittivity and Born charges with their ground state (2 atoms, 9×9×9 k-mesh, 12×12×12 non-uniform k-mesh for the field's response in a reduced basis): 2.2 min on 4 vCPUs (Intel Xeon)", "time_is_shared_with": ["r²SCAN"]}, {"method": "r²SCAN+rVV10 with independent particles and r²SCAN+rVV10's gap", "program": "dft", "structure_from": "r²SCAN+rVV10", "calculation": "an absorption spectrum", "values": {"electronic permittivity": 15.4}, "minus_measured": {"electronic permittivity": 1.0}, "vCPU_hours": 0.033, "longest_run": "r²SCAN+rVV10 single point with independent-particle optics (2 atoms, 8×8×8 k-mesh, 11 empty bands): 25 s on 4 vCPUs (Intel Xeon)"}, {"method": "r²SCAN, on the structure from r²SCAN+rVV10", "program": "dft", "structure_from": "r²SCAN+rVV10", "calculation": "the electrons' response", "values": {"electronic permittivity": 15.2}, "minus_measured": {"electronic permittivity": 0.8}, "vCPU_hours": 0.15, "longest_run": "r²SCAN DFPT permittivity and Born charges with their ground state (2 atoms, 9×9×9 k-mesh, 12×12×12 non-uniform k-mesh for the field's response in a reduced basis): 2.2 min on 4 vCPUs (Intel Xeon)"}], "hybrid functionals": [{"method": "HSE06", "program": "dft", "structure_from": "HSE06", "calculation": "the dielectric response", "values": {"static permittivity": 15.3, "electronic permittivity": 14.1}, "minus_measured": {"static permittivity": -0.4, "electronic permittivity": -0.3}, "vCPU_hours": 0.97, "longest_run": "HSE06 DFPT Γ-point phonons with their ground state (2 atoms, 9×9×9 k-mesh): 77 s on 32 vCPUs (AMD EPYC)"}, {"method": "HSE06+D3", "program": "dft", "structure_from": "HSE06+D3", "calculation": "the dielectric response", "values": {"static permittivity": 14.2, "electronic permittivity": 13.2}, "minus_measured": {"static permittivity": -1.5, "electronic permittivity": -1.2}, "vCPU_hours": 1.1, "longest_run": "HSE06 DFPT permittivity and Born charges with their ground state (2 atoms, 5×5×5 k-mesh, 8×8×8 non-uniform k-mesh for the field's response in a reduced basis, 3×3×3 k-mesh for the exact exchange in that response): 1.7 min on 16 vCPUs (Intel Xeon)"}, {"method": "HSE06, on the structure from r²SCAN+rVV10", "program": "dft", "structure_from": "r²SCAN+rVV10", "calculation": "the electrons' response", "values": {"electronic permittivity": 13.7}, "minus_measured": {"electronic permittivity": -0.7}, "vCPU_hours": 0.18, "longest_run": "HSE06 DFPT permittivity and Born charges with their ground state (2 atoms, 5×5×5 k-mesh, 8×8×8 non-uniform k-mesh for the field's response in a reduced basis, 3×3×3 k-mesh for the exact exchange in that response): 35 s on 16 vCPUs (Intel Xeon)"}, {"method": "HSEsol", "program": "dft", "structure_from": "HSEsol", "calculation": "the dielectric response", "values": {"static permittivity": 14.9, "electronic permittivity": 13.8}, "minus_measured": {"static permittivity": -0.8, "electronic permittivity": -0.6}, "vCPU_hours": 0.69, "longest_run": "HSEsol DFPT permittivity and Born charges with their ground state (2 atoms, 5×5×5 k-mesh, 8×8×8 non-uniform k-mesh for the field's response in a reduced basis, 3×3×3 k-mesh for the exact exchange in that response): 53 s on 16 vCPUs (Intel Xeon)"}, {"method": "r²SCAN+rVV10 with independent particles and HSE06's gap", "program": "dft", "structure_from": "r²SCAN+rVV10", "calculation": "an absorption spectrum", "values": {"electronic permittivity": 13.7}, "minus_measured": {"electronic permittivity": -0.7}, "vCPU_hours": 0.27, "longest_run": "HSE06 single point with band energies (2 atoms, 7×7×7 k-mesh, bands at 3 k-points): 57 s on 16 vCPUs (Intel Xeon)"}], "GW and the Bethe–Salpeter equation": [{"method": "r²SCAN+rVV10 with independent particles and G₀W₀'s gap", "program": "dft", "structure_from": "r²SCAN+rVV10", "calculation": "an absorption spectrum", "values": {"electronic permittivity": 13.5}, "minus_measured": {"electronic permittivity": -0.9}, "vCPU_hours": 1.2, "longest_run": "G₀W₀@r²SCAN quasiparticle energies with their ground state (2 atoms, 2×2×2 k-mesh, 1,919 bands, 600 eV screening cutoff): 8.7 min on 4 vCPUs (Intel Xeon)"}]}, "without_a_value": [{"methods": ["a repeat of the dielectric response, on r²SCAN+rVV10"], "why": "It ran, and gave no value of this that we count."}, {"methods": ["the dielectric response, on PBE0", "the dielectric response, on B3LYP", "the dielectric response, on r²SCANh", "the dielectric response, on r²SCAN0"], "why": "It ran, and gave no value of this that we count. Its report says: This tool's values are printed only as calculated, and are too unsure to count as results. The response to a field didn't converge with the k-points of our usual mesh, nor with those of a finer one."}, {"methods": ["the dielectric response, on LDA"], "why": "It ran, and gave no value of this that we count. Its report says: This tool's values are printed only as calculated, and are too unsure to count as results. In LDA the gap is only 0.07 eV, which is under the limit that we set for relying on the response to a field."}, {"methods": ["the dielectric response, on PBEsol"], "why": "Our set-up doesn't run it: A permittivity needs an insulator, and this crystal has no gap, or almost none. That goes by its ground state in PBEsol, and not by the real crystal."}, {"methods": ["the dielectric response, on RPBE"], "why": "Our set-up doesn't run it: A permittivity needs an insulator, and this crystal has no gap, or almost none. That goes by its ground state in RPBE, and not by the real crystal."}, {"methods": ["the dielectric response, on revPBE"], "why": "Our set-up doesn't run it: A permittivity needs an insulator, and this crystal has no gap, or almost none. That goes by its ground state in revPBE, and not by the real crystal."}, {"methods": ["the dielectric response, on BLYP"], "why": "Our set-up doesn't run it: A permittivity needs an insulator, and this crystal has no gap, or almost none. That goes by its ground state in BLYP, and not by the real crystal."}, {"methods": ["the dielectric response, on revPBE+D3"], "why": "It ran, and gave no value of this that we count. Its report says: This tool's values are printed only as calculated, and are too unsure to count as results. In revPBE+D3 the least direct gap is only 0.16 eV, which is under the limit that we set for relying on the response to a field."}, {"methods": ["the electrons' response (functional: pbesol)"], "why": "It ran, and gave no value of this that we count. Its report says: Electronic permittivity: no result. In PBEsol the crystal has no gap, or almost none, and so no permittivity."}, {"methods": ["the dielectric response, on PBE"], "why": "Our set-up doesn't run it: A permittivity needs an insulator, and this crystal has no gap, or almost none. That goes by its ground state in PBE, and not by the real crystal."}, {"methods": ["the dielectric response, on PBE+D3"], "why": "Our set-up doesn't run it: A permittivity needs an insulator, and this crystal has no gap, or almost none. That goes by its ground state in PBE+D3, and not by the real crystal."}], "notes_on_the_results": {"notes_on_several_methods": [{"methods": ["r²SCAN, on the structure from r²SCAN+rVV10", "r²SCAN, on the structure from r²SCAN+D4", "r²SCAN+D4", "r²SCAN+rVV10"], "note": "In r²SCAN, whose gaps are usually too narrow, the least direct gap is only 0.51 eV, so the index and the figures that follow from it may be too large."}]}}